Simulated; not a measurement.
{"formula": "Rh", "space_group": "Fm-3m", "property": "cell", "units": {"volume": "Å³ per atom", "a": "Å"}, "notes": ["The measured volume is a single paper's, mostly at room temperature, and other papers' can differ from it by 1 or 2%.", "A calculated cell leaves out zero-point and thermal expansion, unless its method names them.", "The starting structure is a measured one from the Crystallography Open Database, with 1 atom in the primitive cell.", "A method without structure_from relaxed the crystal itself. Its time sums all of its runs on this crystal, with any search of magnetic orders. A method with structure_from starts from that ground state, whose runs its time leaves out, and so does one with relaxed_again_from, which then relaxes the crystal by its own method. Runs on elements and free atoms, which many crystals share, are mostly left out too. Machines differ, so like runs' times can differ severalfold. K-points are counted before symmetry."], "measured": [{"quantity": "volume", "value": 13.75, "conditions": "at an unlisted temperature", "source": "Wyckoff, Crystal Structures, volume 1, 1963; COD 9008482"}, {"quantity": "a", "value": 3.803, "conditions": "at an unlisted temperature", "source": "Wyckoff, Crystal Structures, volume 1, 1963; COD 9008482"}], "calculated": {"the local density approximation": [{"method": "LDA", "program": "our DFT code", "values": {"volume": 13.22, "a": 3.754}, "minus_measured": {"volume": -0.53, "a": -0.049}, "volume_above_measured_percent": -3.8, "vCPU_hours": 0.066, "longest_run": "Our DFT code, LDA single point (2 atoms, 2,048 k-points, spin-polarised, light settings): 45 s on 4 vCPUs (AMD EPYC)"}], "GGAs": [{"method": "AM05", "program": "VASP 6.6.1", "values": {"volume": 13.42, "a": 3.773}, "minus_measured": {"volume": -0.33, "a": -0.03}, "volume_above_measured_percent": -2.4}, {"method": "BLYP", "program": "our DFT code", "values": {"volume": 14.82, "a": 3.899}, "minus_measured": {"volume": 1.07, "a": 0.096}, "volume_above_measured_percent": 7.8, "vCPU_hours": 0.026, "longest_run": "Our DFT code, BLYP single point (2 atoms, 2,048 k-points, spin-polarised, light settings): 7 s on 4 vCPUs (Intel Xeon)"}, {"method": "PBE", "program": "our DFT code", "values": {"volume": 14.04, "a": 3.83}, "minus_measured": {"volume": 0.29, "a": 0.027}, "volume_above_measured_percent": 2.1, "vCPU_hours": 0.023, "longest_run": "Our DFT code, PBE single point (2 atoms, 2,048 k-points, spin-polarised, light settings): 4 s on 4 vCPUs (AMD EPYC)"}, {"method": "PBEsol", "program": "our DFT code", "values": {"volume": 13.5, "a": 3.78}, "minus_measured": {"volume": -0.25, "a": -0.023}, "volume_above_measured_percent": -1.8, "vCPU_hours": 0.023, "longest_run": "Our DFT code, PBEsol single point (2 atoms, 2,048 k-points, spin-polarised, light settings): 5 s on 4 vCPUs (AMD EPYC)"}, {"method": "revPBE", "program": "our DFT code", "values": {"volume": 14.23, "a": 3.846}, "minus_measured": {"volume": 0.48, "a": 0.043}, "volume_above_measured_percent": 3.5, "vCPU_hours": 0.027, "longest_run": "Our DFT code, revPBE single point (2 atoms, 2,048 k-points, spin-polarised, light settings): 7 s on 4 vCPUs (Intel Xeon)"}, {"method": "RPBE", "program": "our DFT code", "values": {"volume": 14.3, "a": 3.853}, "minus_measured": {"volume": 0.55, "a": 0.05}, "volume_above_measured_percent": 4.0, "vCPU_hours": 0.027, "longest_run": "Our DFT code, RPBE single point (2 atoms, 2,048 k-points, spin-polarised, light settings): 6 s on 4 vCPUs (Intel Xeon)"}, {"method": "PBEsol, at 300 K with vibrations, on the crystal relaxed again in that", "program": "Our DFT code; the learned potential PET-OMAD; the learned potential PET-MAD; the learned potential PET-OMat", "relaxed_again_from": "r²SCAN", "calculation": "quasi-harmonic phonons", "notes": ["Learned potentials only chose its wavevectors and screened its stability."], "values": {"volume": 13.61}, "details": {"volume": "and 13.50 without them"}, "minus_measured": {"volume": -0.14}, "vCPU_hours": 0.21, "longest_run": "Our DFT code, PBEsol single point (6 atoms, 336 k-points): 16 s on 4 vCPUs (Intel Xeon)"}], "GGAs with dispersion forces": [{"method": "BEEF-vdW", "program": "VASP 6.6.1", "values": {"volume": 14.3, "a": 3.853}, "minus_measured": {"volume": 0.55, "a": 0.05}, "volume_above_measured_percent": 4.0}, {"method": "optB86b-vdW", "program": "VASP 6.6.1", "values": {"volume": 13.78, "a": 3.806}, "minus_measured": {"volume": 0.03, "a": 0.003}, "volume_above_measured_percent": 0.2}, {"method": "optB88-vdW", "program": "VASP 6.6.1", "values": {"volume": 14.07, "a": 3.833}, "minus_measured": {"volume": 0.32, "a": 0.03}, "volume_above_measured_percent": 2.3}, {"method": "PBE+D3", "program": "our DFT code", "values": {"volume": 13.65, "a": 3.793}, "minus_measured": {"volume": -0.1, "a": -0.01}, "volume_above_measured_percent": -0.8, "vCPU_hours": 0.028, "longest_run": "Our DFT code, PBE+D3 single point (2 atoms, 2,048 k-points, spin-polarised, light settings): 6 s on 4 vCPUs (Intel Xeon)"}, {"method": "rev-vdW-DF2", "program": "VASP 6.6.1", "values": {"volume": 13.81, "a": 3.809}, "minus_measured": {"volume": 0.06, "a": 0.006}, "volume_above_measured_percent": 0.5}, {"method": "revPBE+D3", "program": "our DFT code", "values": {"volume": 13.46, "a": 3.776}, "minus_measured": {"volume": -0.29, "a": -0.027}, "volume_above_measured_percent": -2.1, "vCPU_hours": 0.029, "longest_run": "Our DFT code, revPBE+D3 single point (2 atoms, 2,048 k-points, spin-polarised, light settings): 7 s on 4 vCPUs (Intel Xeon)"}, {"method": "rVV10", "program": "VASP 6.6.1", "values": {"volume": 14.46, "a": 3.867}, "minus_measured": {"volume": 0.71, "a": 0.064}, "volume_above_measured_percent": 5.2}, {"method": "vdW-DF-cx", "program": "VASP 6.6.1", "values": {"volume": 13.59, "a": 3.788}, "minus_measured": {"volume": -0.16, "a": -0.015}, "volume_above_measured_percent": -1.2}, {"method": "vdW-DF2", "program": "VASP 6.6.1", "values": {"volume": 15.37, "a": 3.947}, "minus_measured": {"volume": 1.62, "a": 0.144}, "volume_above_measured_percent": 11.8}, {"method": "vdW-DF3-opt2", "program": "VASP 6.6.1", "values": {"volume": 13.77, "a": 3.805}, "minus_measured": {"volume": 0.02, "a": 0.002}, "volume_above_measured_percent": 0.2}], "meta-GGAs": [{"method": "LAK", "program": "VASP 6.6.1", "values": {"volume": 14.49, "a": 3.87}, "minus_measured": {"volume": 0.74, "a": 0.067}, "volume_above_measured_percent": 5.4}, {"method": "MS2", "program": "VASP 6.6.1", "values": {"volume": 13.55, "a": 3.784}, "minus_measured": {"volume": -0.2, "a": -0.019}, "volume_above_measured_percent": -1.5}, {"method": "OFR2", "program": "VASP 6.6.1", "values": {"volume": 13.57, "a": 3.786}, "minus_measured": {"volume": -0.18, "a": -0.017}, "volume_above_measured_percent": -1.3}, {"method": "revTPSS", "program": "VASP 6.6.1", "values": {"volume": 13.53, "a": 3.783}, "minus_measured": {"volume": -0.22, "a": -0.02}, "volume_above_measured_percent": -1.6}, {"method": "r²SCAN", "program": "our DFT code", "values": {"volume": 13.72, "a": 3.8}, "minus_measured": {"volume": -0.03, "a": -0.003}, "volume_above_measured_percent": -0.2, "vCPU_hours": 0.032, "longest_run": "Our DFT code, r²SCAN single point (2 atoms, 2,048 k-points, spin-polarised, light settings): 8 s on 4 vCPUs (AMD EPYC)"}, {"method": "r²SCAN", "program": "VASP 6.6.1", "values": {"volume": 13.72, "a": 3.801}, "minus_measured": {"volume": -0.03, "a": -0.002}, "volume_above_measured_percent": -0.2}, {"method": "r²SCAN+D3", "program": "our DFT code", "values": {"volume": 13.54, "a": 3.784}, "minus_measured": {"volume": -0.21, "a": -0.019}, "volume_above_measured_percent": -1.5, "vCPU_hours": 0.043, "longest_run": "Our DFT code, r²SCAN+D3 single point (2 atoms, 2,048 k-points, spin-polarised, light settings): 12 s on 4 vCPUs (Intel Xeon)"}, {"method": "r²SCAN+D4", "program": "our DFT code", "values": {"volume": 13.59, "a": 3.788}, "minus_measured": {"volume": -0.16, "a": -0.015}, "volume_above_measured_percent": -1.2, "vCPU_hours": 0.084, "longest_run": "Our DFT code, r²SCAN+D4 single point (2 atoms, 2,048 k-points, spin-polarised, light settings): 50 s on 4 vCPUs (AMD EPYC)"}, {"method": "r²SCAN+rVV10", "program": "our DFT code", "values": {"volume": 13.58, "a": 3.788}, "minus_measured": {"volume": -0.17, "a": -0.015}, "volume_above_measured_percent": -1.2, "vCPU_hours": 0.046, "longest_run": "Our DFT code, r²SCAN+rVV10 single point (2 atoms, 2,048 k-points, spin-polarised, light settings): 9 s on 4 vCPUs (AMD EPYC)"}, {"method": "SCAN", "program": "VASP 6.6.1", "values": {"volume": 13.57, "a": 3.786}, "minus_measured": {"volume": -0.18, "a": -0.017}, "volume_above_measured_percent": -1.4}, {"method": "r²SCAN, at 300 K with vibrations", "program": "Our DFT code; the learned potential PET-OMAD; the learned potential PET-MAD; the learned potential PET-OMat", "structure_from": "r²SCAN", "calculation": "quasi-harmonic phonons", "notes": ["Learned potentials only chose its wavevectors and screened its stability."], "values": {"volume": 13.83}, "details": {"volume": "and 13.72 without them"}, "minus_measured": {"volume": 0.08}, "vCPU_hours": 0.53, "longest_run": "Our DFT code, r²SCAN single point (6 atoms, 7×7×7 k-mesh): 58 s on 4 vCPUs (Intel Xeon)"}], "hybrid functionals": [{"method": "B3LYP", "program": "our DFT code", "values": {"volume": 14.2, "a": 3.844}, "minus_measured": {"volume": 0.45, "a": 0.041}, "volume_above_measured_percent": 3.3, "vCPU_hours": 2.5, "longest_run": "Our DFT code, B3LYP single point (1 atom, 15×15×15 k-mesh, spin-polarised): 6.1 min on 16 vCPUs (Intel Xeon)"}, {"method": "HSE06", "program": "our DFT code", "values": {"volume": 13.48, "a": 3.778}, "minus_measured": {"volume": -0.27, "a": -0.025}, "volume_above_measured_percent": -2.0, "vCPU_hours": 2.1, "longest_run": "Our DFT code, HSE06 single point (1 atom, 15×15×15 k-mesh, spin-polarised): 3.9 min on 16 vCPUs (AMD EPYC)"}, {"method": "HSE06+D3", "program": "our DFT code", "values": {"volume": 13.03, "a": 3.735}, "minus_measured": {"volume": -0.72, "a": -0.068}, "volume_above_measured_percent": -5.3, "vCPU_hours": 1.1, "longest_run": "Our DFT code, HSE06+D3 relaxation (1 atom, 15×15×15 k-mesh, 5 steps): 96 s on 16 vCPUs (Intel Xeon)"}, {"method": "HSEsol", "program": "our DFT code", "values": {"volume": 13.17, "a": 3.749}, "minus_measured": {"volume": -0.58, "a": -0.054}, "volume_above_measured_percent": -4.2, "vCPU_hours": 1.4, "longest_run": "Our DFT code, HSEsol single point (1 atom, 15×15×15 k-mesh, spin-polarised): 2.2 min on 16 vCPUs (Intel Xeon)"}, {"method": "PBE0", "program": "our DFT code", "values": {"volume": 13.5, "a": 3.78}, "minus_measured": {"volume": -0.25, "a": -0.023}, "volume_above_measured_percent": -1.8, "vCPU_hours": 1.7, "longest_run": "Our DFT code, PBE0 single point (1 atom, 15×15×15 k-mesh, spin-polarised): 2.7 min on 16 vCPUs (Intel Xeon)"}, {"method": "r²SCAN0", "program": "our DFT code", "values": {"volume": 13.34, "a": 3.764}, "minus_measured": {"volume": -0.41, "a": -0.039}, "volume_above_measured_percent": -3.0, "vCPU_hours": 1.1, "longest_run": "Our DFT code, r²SCAN0 relaxation (1 atom, 15×15×15 k-mesh, 5 steps): 2.4 min on 16 vCPUs (AMD EPYC)"}, {"method": "r²SCANh", "program": "our DFT code", "values": {"volume": 13.55, "a": 3.784}, "minus_measured": {"volume": -0.2, "a": -0.019}, "volume_above_measured_percent": -1.5, "vCPU_hours": 1.2, "longest_run": "Our DFT code, r²SCANh single point (1 atom, 15×15×15 k-mesh, spin-polarised): 1.8 min on 16 vCPUs (Intel Xeon)"}]}, "without_a_value": [{"methods": ["AFQMC on the volume, on r²SCAN in our DFT code"], "why": "Our set-up doesn't run it: As it's set up here, AFQMC walks closed shells at one k-point, so it takes only an insulator without moments, and this crystal isn't one."}]}